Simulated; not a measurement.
{"formula": "CoP", "space_group": "Pnma", "property": "magnetic order and moments", "units": {}, "notes": ["The measured volume is a single paper's, mostly at room temperature, and other papers' can differ from it by 1 or 2%.", "The starting structure is a measured one from the Crystallography Open Database, with 8 atoms in the primitive cell.", "The ground states with a U are in PBE+U (U = 3.32 eV on Co).", "Each ground state has the lowest of a few collinear magnetic orders, which needn't be the real crystal's.", "A method without structure_from relaxed the crystal itself. Its time sums all of its runs on this crystal, with any search of magnetic orders. A method with structure_from starts from that ground state, whose runs its time leaves out, and so does one with relaxed_again_from, which then relaxes the crystal by its own method. Runs on elements and free atoms, which many crystals share, are mostly left out too. Machines differ, so like runs' times can differ severalfold. K-points are counted before symmetry."], "measured": [{"quantity": "magnetic order", "value": "none", "conditions": "down to liquid-helium temperatures, by magnetic susceptibility", "source": "Campbell et al., Crystals, 2026"}], "calculated": {"the local density approximation": [{"method": "LDA, among collinear orders", "program": "our DFT code", "values": {"magnetic order": "none"}, "volume_above_measured_percent": -7.2, "vCPU_hours": 0.19, "longest_run": "Our DFT code, LDA single point with band energies (8 atoms, 480 k-points, bands at 415 k-points): 19 s on 4 vCPUs (Intel Xeon)"}], "GGAs": [{"method": "AM05, among collinear orders", "program": "VASP 6.6.1", "values": {"magnetic order": "none"}, "volume_above_measured_percent": -6.0}, {"method": "BLYP, among collinear orders", "program": "our DFT code", "values": {"magnetic order": "none"}, "volume_above_measured_percent": 5.3, "vCPU_hours": 0.23, "longest_run": "Our DFT code, BLYP single point with band energies (8 atoms, 450 k-points, bands at 360 k-points): 18 s on 4 vCPUs (Intel Xeon)"}, {"method": "PBE, among collinear orders", "program": "our DFT code", "values": {"magnetic order": "none"}, "volume_above_measured_percent": -1.6, "vCPU_hours": 0.21, "longest_run": "Our DFT code, PBE single point with band energies (8 atoms, 480 k-points, bands at 386 k-points): 15 s on 4 vCPUs (Intel Xeon)"}, {"method": "PBEsol, among collinear orders", "program": "our DFT code", "values": {"magnetic order": "none"}, "volume_above_measured_percent": -5.1, "vCPU_hours": 0.23, "longest_run": "Our DFT code, PBEsol single point (8 atoms, 400 k-points, spin-polarised, light settings): 16 s on 4 vCPUs (Intel Xeon)"}, {"method": "revPBE, among collinear orders", "program": "our DFT code", "values": {"magnetic order": "none"}, "volume_above_measured_percent": -0.2, "vCPU_hours": 0.21, "longest_run": "Our DFT code, revPBE relaxation (8 atoms, 400 k-points, 7 steps): 23 s on 4 vCPUs (Intel Xeon)"}, {"method": "RPBE, among collinear orders", "program": "our DFT code", "values": {"magnetic order": "none"}, "volume_above_measured_percent": 0.3, "vCPU_hours": 0.21, "longest_run": "Our DFT code, RPBE relaxation (8 atoms, 400 k-points, 7 steps): 23 s on 4 vCPUs (Intel Xeon)"}], "GGAs with dispersion forces": [{"method": "BEEF-vdW, among collinear orders", "program": "VASP 6.6.1", "values": {"magnetic order": "none"}, "volume_above_measured_percent": -1.0}, {"method": "optB86b-vdW, among collinear orders", "program": "VASP 6.6.1", "values": {"magnetic order": "none"}, "volume_above_measured_percent": -2.5}, {"method": "optB88-vdW, among collinear orders", "program": "VASP 6.6.1", "values": {"magnetic order": "none"}, "volume_above_measured_percent": -0.1}, {"method": "PBE+D3, among collinear orders", "program": "our DFT code", "values": {"magnetic order": "none"}, "volume_above_measured_percent": -5.0, "vCPU_hours": 0.24, "longest_run": "Our DFT code, PBE+D3 relaxation (8 atoms, 400 k-points, 6 steps): 20 s on 4 vCPUs (Intel Xeon)"}, {"method": "rev-vdW-DF2, among collinear orders", "program": "VASP 6.6.1", "values": {"magnetic order": "none"}, "volume_above_measured_percent": -2.3}, {"method": "revPBE+D3, among collinear orders", "program": "our DFT code", "values": {"magnetic order": "none"}, "volume_above_measured_percent": -7.0, "vCPU_hours": 0.27, "longest_run": "Our DFT code, revPBE+D3 relaxation (8 atoms, 400 k-points, 6 steps): 22 s on 4 vCPUs (Intel Xeon)"}, {"method": "rVV10, among collinear orders", "program": "VASP 6.6.1", "values": {"magnetic order": "none"}, "volume_above_measured_percent": 1.4}, {"method": "vdW-DF-cx, among collinear orders", "program": "VASP 6.6.1", "values": {"magnetic order": "none"}, "volume_above_measured_percent": -3.9}, {"method": "vdW-DF2, among collinear orders", "program": "VASP 6.6.1", "qualified_as": {"magnetic order": "undecided"}, "values": {"magnetic order": "ferromagnetic"}, "volume_above_measured_percent": 9.9}, {"method": "vdW-DF3-opt2, among collinear orders", "program": "VASP 6.6.1", "values": {"magnetic order": "none"}, "volume_above_measured_percent": -2.6}], "meta-GGAs": [{"method": "LAK, among collinear orders", "program": "VASP 6.6.1", "qualified_as": {"magnetic order": "undecided"}, "values": {"magnetic order": "ferromagnetic"}, "volume_above_measured_percent": 0.1}, {"method": "MS2, among collinear orders", "program": "VASP 6.6.1", "notes": ["In our tests on magnetic metals, MS2's runs in VASP on one structure settled in states up to 0.17 eV per atom apart."], "values": {"magnetic order": "ferromagnetic"}, "volume_above_measured_percent": -3.0}, {"method": "OFR2, among collinear orders", "program": "VASP 6.6.1", "values": {"magnetic order": "none"}, "volume_above_measured_percent": -3.6}, {"method": "revTPSS, among collinear orders", "program": "VASP 6.6.1", "values": {"magnetic order": "none"}, "volume_above_measured_percent": -5.5}, {"method": "r²SCAN+D3, among collinear orders", "program": "our DFT code", "notes": ["In our tests, without D3, r²SCAN made most magnetic metals' net moments too large, a few by over half. A weak moment can be several times too large, and even a large one may not be real."], "values": {"magnetic order": "ferromagnetic"}, "volume_above_measured_percent": -4.7, "vCPU_hours": 1.5, "longest_run": "Our DFT code, r²SCAN+D3 single point (8 atoms, 360 k-points, spin-polarised, light settings): 66 s on 4 vCPUs (Intel Xeon)"}, {"method": "r²SCAN+D4, among collinear orders", "program": "our DFT code", "notes": ["In our tests, without D4, r²SCAN made most magnetic metals' net moments too large, a few by over half. A weak moment can be several times too large, and even a large one may not be real."], "values": {"magnetic order": "ferromagnetic"}, "volume_above_measured_percent": -4.0, "vCPU_hours": 1.7, "longest_run": "Our DFT code, r²SCAN+D4 single point (8 atoms, 360 k-points, spin-polarised, light settings): 87 s on 4 vCPUs (Intel Xeon)"}, {"method": "r²SCAN+rVV10, among collinear orders", "program": "our DFT code", "notes": ["In our tests, without rVV10, r²SCAN made most magnetic metals' net moments too large, a few by over half. A weak moment can be several times too large, and even a large one may not be real."], "values": {"magnetic order": "ferromagnetic"}, "volume_above_measured_percent": -3.7, "vCPU_hours": 1.6, "longest_run": "Our DFT code, r²SCAN+rVV10 single point (8 atoms, 360 k-points, spin-polarised, light settings): 94 s on 4 vCPUs (Intel Xeon)"}, {"method": "r²SCAN, among collinear orders", "program": "our DFT code", "notes": ["In our tests r²SCAN made most magnetic metals' net moments too large, a few by over half. A weak moment can be several times too large, and even a large one may not be real."], "values": {"magnetic order": "ferromagnetic"}, "volume_above_measured_percent": -3.0, "vCPU_hours": 1.1, "H100_GPU_hours": 0.0032, "longest_run": "Our DFT code, r²SCAN single point (8 atoms, 360 k-points, spin-polarised, light settings): 1.7 min on 4 vCPUs (Intel Xeon Platinum 8488C)"}, {"method": "r²SCAN, among collinear orders", "program": "VASP 6.6.1", "notes": ["In our tests r²SCAN made most magnetic metals' net moments too large, a few by over half. A weak moment can be several times too large, and even a large one may not be real."], "values": {"magnetic order": "ferromagnetic"}, "volume_above_measured_percent": -3.1}], "functionals with a Hubbard U": [{"method": "PBE+U, among collinear orders", "program": "our DFT code", "values": {"magnetic order": "ferromagnetic"}, "volume_above_measured_percent": -1.5, "vCPU_hours": 2.1, "longest_run": "Our DFT code, PBE+U search for the lowest filling of the orbitals (8 atoms, 45 k-points, spin-polarised, light settings): 94 s on 4 vCPUs (Intel Xeon)"}], "hybrid functionals": [{"method": "B3LYP, among a few collinear orders from r²SCAN's search", "program": "our DFT code", "qualified_as": {"magnetic order": "undecided"}, "notes": ["In a magnetic alloy or element, B3LYP has several states of the d orbitals, and one of lower symmetry may lie below this one. In our tests in HSE06 one did in four of eight such metals, by 0.04 to 0.21 eV per atom. Opposed spins can themselves lower the symmetry and reach such a state, so the difference between the two orders may be off by as much."], "values": {"magnetic order": "ferromagnetic"}, "volume_above_measured_percent": 0.8, "vCPU_hours": 25, "H100_GPU_hours": 0.0032, "longest_run": "Our DFT code, B3LYP relaxation (16 atoms, 80 k-points, spin-polarised, 7 steps): 34 min on 16 vCPUs (AMD EPYC)"}, {"method": "HSE06+D3, among a few collinear orders from r²SCAN's search", "program": "our DFT code", "qualified_as": {"magnetic order": "its energy against the other sort of order wasn't established"}, "values": {"magnetic order": "ferromagnetic"}, "volume_above_measured_percent": -8.7, "vCPU_hours": 9.2, "longest_run": "Our DFT code, HSE06+D3 single point (16 atoms, 80 k-points, spin-polarised): 10 min on 16 vCPUs (AMD EPYC)"}, {"method": "HSE06, among a few collinear orders from r²SCAN's search", "program": "our DFT code", "qualified_as": {"magnetic order": "its energy against the other sort of order wasn't established"}, "values": {"magnetic order": "ferromagnetic"}, "volume_above_measured_percent": -4.8, "vCPU_hours": 10, "H100_GPU_hours": 0.0032, "longest_run": "Our DFT code, HSE06 single point (16 atoms, 80 k-points, spin-polarised): 12 min on 16 vCPUs (AMD EPYC)"}, {"method": "HSEsol, among a few collinear orders from r²SCAN's search", "program": "our DFT code", "qualified_as": {"magnetic order": "its energy against the other sort of order wasn't established"}, "values": {"magnetic order": "ferromagnetic"}, "volume_above_measured_percent": -7.2, "vCPU_hours": 15, "H100_GPU_hours": 0.0032, "longest_run": "Our DFT code, HSEsol single point (16 atoms, 80 k-points, spin-polarised): 22 min on 16 vCPUs (AMD EPYC)"}, {"method": "PBE0, among a few collinear orders from r²SCAN's search", "program": "our DFT code", "qualified_as": {"magnetic order": "undecided"}, "notes": ["In a magnetic alloy or element, PBE0 has several states of the d orbitals, and one of lower symmetry may lie below this one. In our tests in HSE06 one did in four of eight such metals, by 0.04 to 0.21 eV per atom. Opposed spins can themselves lower the symmetry and reach such a state, so the difference between the two orders may be off by as much."], "values": {"magnetic order": "ferromagnetic"}, "volume_above_measured_percent": -5.2, "vCPU_hours": 29, "H100_GPU_hours": 0.0032, "longest_run": "Our DFT code, PBE0 relaxation (16 atoms, 80 k-points, spin-polarised, 6 steps): 31 min on 16 vCPUs (AMD EPYC)"}, {"method": "r²SCAN0, among a few collinear orders from r²SCAN's search", "program": "our DFT code", "notes": ["In a magnetic alloy or element, r²SCAN0 has several states of the d orbitals, and one of lower symmetry may lie below this one. In our tests in HSE06 one did in four of eight such metals, by 0.04 to 0.21 eV per atom. Opposed spins can themselves lower the symmetry and reach such a state, so the difference between the two orders may be off by as much."], "values": {"magnetic order": "antiferromagnetic"}, "volume_above_measured_percent": -1.5, "vCPU_hours": 31, "H100_GPU_hours": 0.0032, "longest_run": "Our DFT code, r²SCAN0 relaxation (16 atoms, 80 k-points, spin-polarised, 9 steps): 62 min on 16 vCPUs (Intel Xeon)"}, {"method": "r²SCANh, among a few collinear orders from r²SCAN's search", "program": "our DFT code", "qualified_as": {"magnetic order": "undecided"}, "notes": ["In a magnetic alloy or element, r²SCANh has several states of the d orbitals, and one of lower symmetry may lie below this one. In our tests in HSE06 one did in four of eight such metals, by 0.04 to 0.21 eV per atom. Opposed spins can themselves lower the symmetry and reach such a state, so the difference between the two orders may be off by as much."], "values": {"magnetic order": "ferromagnetic"}, "volume_above_measured_percent": -4.4, "vCPU_hours": 17, "H100_GPU_hours": 0.0032, "longest_run": "Our DFT code, r²SCANh relaxation (16 atoms, 80 k-points, spin-polarised, 6 steps): 28 min on 16 vCPUs (Intel Xeon)"}]}, "without_a_value": [{"methods": ["SCAN in VASP"], "why": "Our set-up doesn't run it."}]}